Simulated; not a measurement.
{"formula": "Sr3(PO4)2", "space_group": "R-3m", "property": "cell", "units": {"volume": "Å³ per atom", "a": "Å", "c": "Å"}, "notes": ["The measured volume is a single paper's, mostly at room temperature, and other papers' can differ from it by 1 or 2%.", "A calculated cell leaves out zero-point and thermal expansion, unless its method names them.", "The starting structure is a measured one from the Crystallography Open Database, with 13 atoms in the primitive cell.", "A method without structure_from relaxed the crystal itself. Its time sums all of its runs on this crystal, with any search of magnetic orders. A method with structure_from starts from that ground state, whose runs its time leaves out, and so does one with relaxed_again_from, which then relaxes the crystal by its own method. Runs on elements and free atoms, which many crystals share, are mostly left out too. Machines differ, so like runs' times can differ severalfold. K-points are counted before symmetry."], "measured": [{"quantity": "volume", "value": 12.76, "conditions": "at 300 K", "source": "Ji et al., The Journal of Physical Chemistry C, 2015; COD 1529463"}, {"quantity": "a", "value": 5.388, "conditions": "at 300 K", "source": "Ji et al., The Journal of Physical Chemistry C, 2015; COD 1529463"}, {"quantity": "c", "value": 19.786, "conditions": "at 300 K", "source": "Ji et al., The Journal of Physical Chemistry C, 2015; COD 1529463"}], "calculated": {"the local density approximation": [{"method": "LDA", "program": "our DFT code", "values": {"volume": 12.11, "a": 5.293, "c": 19.469}, "minus_measured": {"volume": -0.65, "a": -0.095, "c": -0.317}, "volume_above_measured_percent": -5.0, "vCPU_hours": 0.036, "longest_run": "Our DFT code, LDA single point with band energies (13 atoms, 108 k-points, bands at 51 k-points): 9 s on 4 vCPUs (AMD EPYC)"}], "GGAs": [{"method": "AM05", "program": "VASP 6.6.1", "values": {"volume": 12.8, "a": 5.395, "c": 19.805}, "minus_measured": {"volume": 0.04, "a": 0.007, "c": 0.019}, "volume_above_measured_percent": 0.4}, {"method": "BLYP", "program": "our DFT code", "values": {"volume": 13.68, "a": 5.526, "c": 20.169}, "minus_measured": {"volume": 0.92, "a": 0.138, "c": 0.383}, "volume_above_measured_percent": 7.2, "vCPU_hours": 0.037, "longest_run": "Our DFT code, BLYP relaxation (13 atoms, 108 k-points, 7 steps): 9 s on 4 vCPUs (AMD EPYC)"}, {"method": "PBE", "program": "our DFT code", "values": {"volume": 13.24, "a": 5.457, "c": 20.023}, "minus_measured": {"volume": 0.48, "a": 0.069, "c": 0.237}, "volume_above_measured_percent": 3.8, "vCPU_hours": 0.032, "longest_run": "Our DFT code, PBE relaxation (13 atoms, 108 k-points, 7 steps): 8 s on 4 vCPUs (AMD EPYC)"}, {"method": "PBEsol", "program": "our DFT code", "values": {"volume": 12.61, "a": 5.366, "c": 19.729}, "minus_measured": {"volume": -0.15, "a": -0.022, "c": -0.057}, "volume_above_measured_percent": -1.1, "vCPU_hours": 0.039, "longest_run": "Our DFT code, PBEsol single point with band energies (13 atoms, 108 k-points, bands at 51 k-points): 10 s on 4 vCPUs (AMD EPYC)"}, {"method": "revPBE", "program": "our DFT code", "values": {"volume": 13.72, "a": 5.52, "c": 20.273}, "minus_measured": {"volume": 0.96, "a": 0.132, "c": 0.487}, "volume_above_measured_percent": 7.5, "vCPU_hours": 0.037, "longest_run": "Our DFT code, revPBE relaxation (13 atoms, 108 k-points, 7 steps): 9 s on 4 vCPUs (AMD EPYC)"}, {"method": "RPBE", "program": "our DFT code", "values": {"volume": 13.89, "a": 5.542, "c": 20.37}, "minus_measured": {"volume": 1.13, "a": 0.154, "c": 0.584}, "volume_above_measured_percent": 8.9, "vCPU_hours": 0.036, "longest_run": "Our DFT code, RPBE relaxation (13 atoms, 108 k-points, 7 steps): 8 s on 4 vCPUs (AMD EPYC)"}, {"method": "PBEsol, at 300 K with vibrations, on the crystal relaxed again in that", "program": "Our DFT code; the learned potential PET-OMAD; the learned potential PET-MAD; the learned potential PET-OMat", "relaxed_again_from": "r²SCAN", "calculation": "quasi-harmonic phonons", "notes": ["Learned potentials only chose its wavevectors and screened its stability."], "values": {"volume": 12.86}, "details": {"volume": "and 12.61 without them"}, "minus_measured": {"volume": 0.1}, "vCPU_hours": 1.1, "longest_run": "Our DFT code, PBEsol single point (26 atoms, 36 k-points): 29 s on 4 vCPUs (AMD EPYC)"}], "GGAs with dispersion forces": [{"method": "BEEF-vdW", "program": "VASP 6.6.1", "values": {"volume": 13.37, "a": 5.475, "c": 20.093}, "minus_measured": {"volume": 0.61, "a": 0.087, "c": 0.307}, "volume_above_measured_percent": 4.9}, {"method": "optB86b-vdW", "program": "VASP 6.6.1", "values": {"volume": 12.79, "a": 5.389, "c": 19.831}, "minus_measured": {"volume": 0.03, "a": 0.001, "c": 0.045}, "volume_above_measured_percent": 0.3}, {"method": "optB88-vdW", "program": "VASP 6.6.1", "values": {"volume": 12.89, "a": 5.407, "c": 19.861}, "minus_measured": {"volume": 0.13, "a": 0.019, "c": 0.075}, "volume_above_measured_percent": 1.1}, {"method": "PBE+D3", "program": "our DFT code", "values": {"volume": 12.84, "a": 5.4, "c": 19.833}, "minus_measured": {"volume": 0.08, "a": 0.012, "c": 0.047}, "volume_above_measured_percent": 0.7, "vCPU_hours": 0.038, "longest_run": "Our DFT code, PBE+D3 single point with band energies (13 atoms, 108 k-points, bands at 51 k-points): 9 s on 4 vCPUs (AMD EPYC)"}, {"method": "rev-vdW-DF2", "program": "VASP 6.6.1", "values": {"volume": 12.82, "a": 5.395, "c": 19.834}, "minus_measured": {"volume": 0.06, "a": 0.007, "c": 0.048}, "volume_above_measured_percent": 0.5}, {"method": "revPBE+D3", "program": "our DFT code", "values": {"volume": 12.91, "a": 5.412, "c": 19.849}, "minus_measured": {"volume": 0.15, "a": 0.024, "c": 0.063}, "volume_above_measured_percent": 1.2, "vCPU_hours": 0.038, "longest_run": "Our DFT code, revPBE+D3 relaxation (13 atoms, 108 k-points, 6 steps): 7 s on 4 vCPUs (AMD EPYC)"}, {"method": "rVV10", "program": "VASP 6.6.1", "values": {"volume": 13.08, "a": 5.434, "c": 19.941}, "minus_measured": {"volume": 0.32, "a": 0.046, "c": 0.155}, "volume_above_measured_percent": 2.5}, {"method": "vdW-DF-cx", "program": "VASP 6.6.1", "values": {"volume": 12.68, "a": 5.372, "c": 19.785}, "minus_measured": {"volume": -0.08, "a": -0.016, "c": -0.001}, "volume_above_measured_percent": -0.6}, {"method": "vdW-DF2", "program": "VASP 6.6.1", "values": {"volume": 13.64, "a": 5.519, "c": 20.168}, "minus_measured": {"volume": 0.88, "a": 0.131, "c": 0.382}, "volume_above_measured_percent": 6.9}, {"method": "vdW-DF3-opt2", "program": "VASP 6.6.1", "values": {"volume": 12.73, "a": 5.381, "c": 19.792}, "minus_measured": {"volume": -0.03, "a": -0.007, "c": 0.006}, "volume_above_measured_percent": -0.2}], "meta-GGAs": [{"method": "LAK", "program": "VASP 6.6.1", "values": {"volume": 12.97, "a": 5.414, "c": 19.932}, "minus_measured": {"volume": 0.21, "a": 0.026, "c": 0.146}, "volume_above_measured_percent": 1.7}, {"method": "MS2", "program": "VASP 6.6.1", "values": {"volume": 12.75, "a": 5.38, "c": 19.832}, "minus_measured": {"volume": -0.01, "a": -0.008, "c": 0.046}, "volume_above_measured_percent": -0.1}, {"method": "revTPSS", "program": "VASP 6.6.1", "values": {"volume": 12.83, "a": 5.393, "c": 19.865}, "minus_measured": {"volume": 0.07, "a": 0.005, "c": 0.079}, "volume_above_measured_percent": 0.6}, {"method": "r²SCAN", "program": "our DFT code", "values": {"volume": 12.79, "a": 5.391, "c": 19.821}, "minus_measured": {"volume": 0.03, "a": 0.003, "c": 0.035}, "volume_above_measured_percent": 0.3, "vCPU_hours": 0.073, "longest_run": "Our DFT code, r²SCAN single point with band energies (13 atoms, 108 k-points, bands at 51 k-points): 11 s on 4 vCPUs (AMD EPYC)"}, {"method": "r²SCAN", "program": "VASP 6.6.1", "values": {"volume": 12.78, "a": 5.388, "c": 19.819}, "minus_measured": {"volume": 0.02, "a": 0.0, "c": 0.033}, "volume_above_measured_percent": 0.2}, {"method": "r²SCAN+D3", "program": "our DFT code", "values": {"volume": 12.62, "a": 5.365, "c": 19.744}, "minus_measured": {"volume": -0.14, "a": -0.023, "c": -0.042}, "volume_above_measured_percent": -1.1, "vCPU_hours": 0.06, "longest_run": "Our DFT code, r²SCAN+D3 single point with band energies (13 atoms, 108 k-points, bands at 51 k-points): 11 s on 4 vCPUs (AMD EPYC)"}, {"method": "r²SCAN+D4", "program": "our DFT code", "values": {"volume": 12.67, "a": 5.373, "c": 19.761}, "minus_measured": {"volume": -0.09, "a": -0.015, "c": -0.025}, "volume_above_measured_percent": -0.7, "vCPU_hours": 0.051, "longest_run": "Our DFT code, r²SCAN+D4 single point with band energies (13 atoms, 108 k-points, bands at 51 k-points): 9 s on 4 vCPUs (AMD EPYC)"}, {"method": "r²SCAN+rVV10", "program": "our DFT code", "values": {"volume": 12.61, "a": 5.362, "c": 19.746}, "minus_measured": {"volume": -0.15, "a": -0.026, "c": -0.04}, "volume_above_measured_percent": -1.2, "vCPU_hours": 0.076, "longest_run": "Our DFT code, r²SCAN+rVV10 single point with band energies (13 atoms, 108 k-points, bands at 51 k-points): 9 s on 4 vCPUs (AMD EPYC)"}, {"method": "SCAN", "program": "VASP 6.6.1", "values": {"volume": 12.62, "a": 5.364, "c": 19.756}, "minus_measured": {"volume": -0.14, "a": -0.024, "c": -0.03}, "volume_above_measured_percent": -1.0}, {"method": "r²SCAN, at 300 K with vibrations", "program": "Our DFT code; the learned potential PET-OMAD; the learned potential PET-MAD; the learned potential PET-OMat", "structure_from": "r²SCAN", "calculation": "quasi-harmonic phonons", "notes": ["Learned potentials only chose its wavevectors and screened its stability."], "values": {"volume": 13.02}, "details": {"volume": "and 12.79 without them"}, "minus_measured": {"volume": 0.26}, "vCPU_hours": 1.6, "longest_run": "Our DFT code, r²SCAN single point (26 atoms, 36 k-points): 16 s on 16 vCPUs (Intel Xeon)"}], "hybrid functionals": [{"method": "B3LYP", "program": "our DFT code", "values": {"volume": 13.24, "a": 5.467, "c": 19.95}, "minus_measured": {"volume": 0.48, "a": 0.079, "c": 0.164}, "volume_above_measured_percent": 3.8, "vCPU_hours": 0.17, "longest_run": "Our DFT code, B3LYP relaxation (13 atoms, 25 k-points, 6 steps): 16 s on 16 vCPUs (AMD EPYC)"}, {"method": "HSE06", "program": "our DFT code", "values": {"volume": 12.87, "a": 5.409, "c": 19.82}, "minus_measured": {"volume": 0.11, "a": 0.021, "c": 0.034}, "volume_above_measured_percent": 0.9, "vCPU_hours": 0.15, "longest_run": "Our DFT code, r²SCAN single point (13 atoms, 108 k-points, spin-polarised): 10 s on 4 vCPUs (AMD EPYC)"}, {"method": "HSE06+D3", "program": "our DFT code", "values": {"volume": 12.42, "a": 5.339, "c": 19.617}, "minus_measured": {"volume": -0.34, "a": -0.049, "c": -0.169}, "volume_above_measured_percent": -2.6, "vCPU_hours": 0.23, "longest_run": "Our DFT code, HSE06+D3 relaxation (13 atoms, 25 k-points, 6 steps): 20 s on 16 vCPUs (Intel Xeon)"}, {"method": "HSEsol", "program": "our DFT code", "values": {"volume": 12.43, "a": 5.343, "c": 19.61}, "minus_measured": {"volume": -0.33, "a": -0.045, "c": -0.176}, "volume_above_measured_percent": -2.6, "vCPU_hours": 0.54, "longest_run": "Our DFT code, HSEsol relaxation (13 atoms, 25 k-points, 6 steps): 89 s on 16 vCPUs (Intel Xeon)"}, {"method": "PBE0", "program": "our DFT code", "values": {"volume": 12.85, "a": 5.405, "c": 19.806}, "minus_measured": {"volume": 0.09, "a": 0.017, "c": 0.02}, "volume_above_measured_percent": 0.7, "vCPU_hours": 0.21, "longest_run": "Our DFT code, PBE0 relaxation (13 atoms, 25 k-points, 5 steps): 20 s on 16 vCPUs (Intel Xeon)"}, {"method": "r²SCAN0", "program": "our DFT code", "values": {"volume": 12.6, "a": 5.366, "c": 19.713}, "minus_measured": {"volume": -0.16, "a": -0.022, "c": -0.073}, "volume_above_measured_percent": -1.2, "vCPU_hours": 0.19, "longest_run": "Our DFT code, r²SCAN0 relaxation (13 atoms, 25 k-points, 5 steps): 14 s on 16 vCPUs (AMD EPYC)"}, {"method": "r²SCANh", "program": "our DFT code", "values": {"volume": 12.71, "a": 5.381, "c": 19.775}, "minus_measured": {"volume": -0.05, "a": -0.007, "c": -0.011}, "volume_above_measured_percent": -0.3, "vCPU_hours": 0.2, "longest_run": "Our DFT code, r²SCANh relaxation (13 atoms, 25 k-points, 5 steps): 19 s on 16 vCPUs (Intel Xeon)"}], "quantum Monte Carlo and coupled clusters": [{"method": "AFQMC", "program": "Our DFT code; VASP 6.6.1", "structure_from": "r²SCAN", "calculation": "AFQMC on the volume", "qualified_as": {"volume": "in a supercell of 13 atoms, carried to the infinite crystal by the RPA"}, "uncertainty_of_the_calculation": {"volume": 0.14}, "notes": ["Our DFT code calculated the energy by auxiliary-field quantum Monte Carlo (AFQMC) at 11.57, 12.79 and 14.14 Å³ per atom, in a supercell of 13 atoms at one k-point, with a basis made from PBEsol's orbitals. VASP carried it to the infinite crystal by the random-phase approximation (RPA) on Hartree–Fock orbitals. The cell's shape changes as it does under a slight pressure in r²SCAN. At each volume, r²SCAN relaxed the atoms."], "values": {"volume": 12.66}, "minus_measured": {"volume": -0.1}}]}, "without_a_value": [{"methods": ["OFR2 in VASP"], "why": "Our set-up doesn't run it."}]}